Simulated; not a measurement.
{"formula": "CoSi", "space_group": "P2_13", "property": "magnetic order and moments", "units": {}, "notes": ["The starting structure is a measured one from the Crystallography Open Database, with 8 atoms in the primitive cell.", "Each ground state has the lowest of a few collinear magnetic orders, which needn't be the real crystal's.", "A method without structure_from relaxed the crystal itself. Its time sums all of its runs on this crystal, with any search of magnetic orders. A method with structure_from starts from that ground state, whose runs its time leaves out, and so does one with relaxed_again_from, which then relaxes the crystal by its own method. Runs on elements and free atoms, which many crystals share, are mostly left out too. Machines differ, so like runs' times can differ severalfold. K-points are counted before symmetry."], "measured": [{"quantity": "magnetic order", "value": "none", "conditions": "down to 5.5 K, by vibrating-sample magnetometry, on single crystals", "source": "Narozhnyi and Krasnorussky, arXiv:1411.6242, 2014"}], "calculated": {"the local density approximation": [{"method": "LDA, among collinear orders", "program": "our DFT code", "values": {"magnetic order": "none"}, "vCPU_hours": 0.22, "longest_run": "Our DFT code, LDA single point (16 atoms, 216 k-points, spin-polarised, light settings): 13 s on 16 vCPUs (AMD EPYC)"}], "GGAs": [{"method": "AM05, among collinear orders", "program": "VASP 6.6.1", "values": {"magnetic order": "none"}}, {"method": "BLYP, among collinear orders", "program": "our DFT code", "values": {"magnetic order": "none"}, "vCPU_hours": 0.2, "longest_run": "Our DFT code, BLYP single point with band energies (8 atoms, 432 k-points, bands at 426 k-points): 14 s on 4 vCPUs (AMD EPYC)"}, {"method": "PBE, among collinear orders", "program": "VASP 6.6.1", "values": {"magnetic order": "none"}}, {"method": "PBE, among collinear orders", "program": "our DFT code", "values": {"magnetic order": "none"}, "vCPU_hours": 0.22, "longest_run": "Our DFT code, PBE single point with band energies (8 atoms, 500 k-points, bands at 425 k-points): 14 s on 4 vCPUs (AMD EPYC)"}, {"method": "PBEsol, among collinear orders", "program": "our DFT code", "values": {"magnetic order": "none"}, "vCPU_hours": 0.22, "longest_run": "Our DFT code, PBEsol single point (16 atoms, 6×6×6 k-mesh, spin-polarised, light settings): 23 s on 4 vCPUs (Intel Xeon)"}, {"method": "PBEsol, among collinear orders", "program": "VASP 6.6.1", "values": {"magnetic order": "none"}}, {"method": "revPBE, among collinear orders", "program": "our DFT code", "values": {"magnetic order": "none"}, "vCPU_hours": 0.26, "longest_run": "Our DFT code, revPBE single point (16 atoms, 216 k-points, spin-polarised, light settings): 20 s on 16 vCPUs (Intel Xeon)"}, {"method": "RPBE, among collinear orders", "program": "our DFT code", "values": {"magnetic order": "none"}, "vCPU_hours": 0.26, "longest_run": "Our DFT code, RPBE single point (8 atoms, 432 k-points, spin-polarised, light settings): 25 s on 4 vCPUs (Intel Xeon)"}], "GGAs with dispersion forces": [{"method": "BEEF-vdW, among collinear orders", "program": "VASP 6.6.1", "values": {"magnetic order": "none"}}, {"method": "optB86b-vdW, among collinear orders", "program": "VASP 6.6.1", "values": {"magnetic order": "none"}}, {"method": "optB88-vdW, among collinear orders", "program": "VASP 6.6.1", "values": {"magnetic order": "none"}}, {"method": "PBE+D3, among collinear orders", "program": "our DFT code", "values": {"magnetic order": "none"}, "vCPU_hours": 0.25, "longest_run": "Our DFT code, PBE+D3 single point (16 atoms, 216 k-points, spin-polarised, light settings): 20 s on 16 vCPUs (Intel Xeon)"}, {"method": "rev-vdW-DF2, among collinear orders", "program": "VASP 6.6.1", "values": {"magnetic order": "none"}}, {"method": "revPBE+D3, among collinear orders", "program": "our DFT code", "values": {"magnetic order": "none"}, "vCPU_hours": 0.2, "longest_run": "Our DFT code, revPBE+D3 single point with band energies (8 atoms, 9×9×9 k-mesh, bands at 508 k-points): 13 s on 4 vCPUs (AMD EPYC)"}, {"method": "rVV10, among collinear orders", "program": "VASP 6.6.1", "values": {"magnetic order": "none"}}, {"method": "vdW-DF-cx, among collinear orders", "program": "VASP 6.6.1", "values": {"magnetic order": "none"}}, {"method": "vdW-DF2, among collinear orders", "program": "VASP 6.6.1", "values": {"magnetic order": "none"}}, {"method": "vdW-DF3-opt2, among collinear orders", "program": "VASP 6.6.1", "values": {"magnetic order": "none"}}], "meta-GGAs": [{"method": "LAK, among collinear orders", "program": "VASP 6.6.1", "values": {"magnetic order": "antiferromagnetic"}}, {"method": "MS2, among collinear orders", "program": "VASP 6.6.1", "values": {"magnetic order": "none"}}, {"method": "OFR2, among collinear orders", "program": "VASP 6.6.1", "values": {"magnetic order": "none"}}, {"method": "revTPSS, among collinear orders", "program": "VASP 6.6.1", "values": {"magnetic order": "none"}}, {"method": "r²SCAN+D3, among collinear orders", "program": "our DFT code", "values": {"magnetic order": "none"}, "vCPU_hours": 0.51, "longest_run": "Our DFT code, r²SCAN+D3 single point (16 atoms, 216 k-points, spin-polarised, light settings): 27 s on 16 vCPUs (Intel Xeon)"}, {"method": "r²SCAN+D4, among collinear orders", "program": "our DFT code", "values": {"magnetic order": "none"}, "vCPU_hours": 0.35, "longest_run": "Our DFT code, r²SCAN+D4 single point (16 atoms, 216 k-points, spin-polarised, light settings): 23 s on 16 vCPUs (Intel Xeon)"}, {"method": "r²SCAN+rVV10, among collinear orders", "program": "our DFT code", "values": {"magnetic order": "none"}, "vCPU_hours": 0.56, "longest_run": "Our DFT code, r²SCAN+rVV10 single point (16 atoms, 216 k-points, spin-polarised, light settings): 33 s on 16 vCPUs (AMD EPYC)"}, {"method": "r²SCAN, among collinear orders", "program": "our DFT code", "values": {"magnetic order": "none"}, "vCPU_hours": 0.46, "longest_run": "Our DFT code, r²SCAN single point (8 atoms, 432 k-points, spin-polarised, light settings): 33 s on 4 vCPUs (Intel Xeon)"}, {"method": "r²SCAN, among collinear orders", "program": "VASP 6.6.1", "values": {"magnetic order": "none"}}, {"method": "r²SCAN, among collinear orders", "program": "ABINIT 10.8.3", "values": {"magnetic order": "none"}}, {"method": "r²SCAN-L, among collinear orders", "program": "VASP 6.6.1", "values": {"magnetic order": "none"}}], "hybrid functionals": [{"method": "B3LYP, among a few collinear orders from r²SCAN's search", "program": "our DFT code", "values": {"magnetic order": "none"}, "vCPU_hours": 1.2, "longest_run": "Our DFT code, B3LYP relaxation (8 atoms, 128 k-points, 6 steps): 63 s on 16 vCPUs (AMD EPYC)"}, {"method": "HSE06+D3, among a few collinear orders from r²SCAN's search", "program": "our DFT code", "qualified_as": {"magnetic order": "its energy against the other sort of order wasn't established"}, "values": {"magnetic order": "ferromagnetic"}, "vCPU_hours": 2.7, "longest_run": "Our DFT code, HSE06+D3 relaxation (8 atoms, 128 k-points, spin-polarised, 5 steps): 2.5 min on 16 vCPUs (AMD EPYC)"}, {"method": "HSE06, among a few collinear orders from r²SCAN's search", "program": "our DFT code", "qualified_as": {"magnetic order": "its energy against the other sort of order wasn't established"}, "values": {"magnetic order": "ferromagnetic"}, "vCPU_hours": 2.7, "longest_run": "Our DFT code, HSE06 relaxation (8 atoms, 128 k-points, spin-polarised, 6 steps): 5.3 min on 16 vCPUs (Intel Xeon)"}, {"method": "HSEsol, among a few collinear orders from r²SCAN's search", "program": "our DFT code", "values": {"magnetic order": "none"}, "vCPU_hours": 1.0, "longest_run": "Our DFT code, HSEsol relaxation (8 atoms, 128 k-points, 5 steps): 65 s on 16 vCPUs (AMD EPYC)"}, {"method": "PBE0, among a few collinear orders from r²SCAN's search", "program": "our DFT code", "qualified_as": {"magnetic order": "its energy against the other sort of order wasn't established"}, "values": {"magnetic order": "ferromagnetic"}, "vCPU_hours": 3.9, "longest_run": "Our DFT code, PBE0 relaxation (8 atoms, 128 k-points, spin-polarised, 10 steps): 7.8 min on 16 vCPUs (Intel Xeon)"}, {"method": "r²SCAN0, among a few collinear orders from r²SCAN's search", "program": "our DFT code", "qualified_as": {"magnetic order": "its energy against the other sort of order wasn't established"}, "values": {"magnetic order": "ferromagnetic"}, "vCPU_hours": 1.6, "longest_run": "Our DFT code, r²SCAN0 relaxation (8 atoms, 128 k-points, spin-polarised, 5 steps): 2.0 min on 16 vCPUs (AMD EPYC)"}, {"method": "r²SCANh, among a few collinear orders from r²SCAN's search", "program": "our DFT code", "values": {"magnetic order": "none"}, "vCPU_hours": 1.3, "longest_run": "Our DFT code, r²SCANh single point (8 atoms, 128 k-points, spin-polarised): 83 s on 16 vCPUs (AMD EPYC)"}]}, "without_a_value": [{"methods": ["PBE+U in our DFT code"], "why": "Our set-up doesn't run it: PBE+U's Hubbard U and elements' energies were fitted to oxides, and don't hold in an alloy."}, {"methods": ["SCAN in VASP"], "why": "Our set-up doesn't run it."}]}